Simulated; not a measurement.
{"formula": "HgCl", "space_group": "I4/mmm", "property": "formation and cohesive energy", "units": {"formation energy": "eV per atom", "cohesive energy": "eV per atom"}, "notes": ["A measured enthalpy of formation is usually for about 298 K, and from the elements in their standard states. It includes zero-point motion and the heat that the compound and its elements take up from 0 K, which a calculated formation energy leaves out.", "The measured volume is a single paper's, mostly at room temperature, and other papers' can differ from it by 1 or 2%.", "The starting structure is a measured one from the Crystallography Open Database, with 4 atoms in the primitive cell.", "A method without structure_from relaxed the crystal itself. Its time sums all of its runs on this crystal, with any search of magnetic orders. A method with structure_from starts from that ground state, whose runs its time leaves out, and so does one with relaxed_again_from, which then relaxes the crystal by its own method. Runs on elements and free atoms, which many crystals share, are mostly left out too. Machines differ, so like runs' times can differ severalfold. K-points are counted before symmetry."], "notes_on_several_methods": [{"methods": ["RPBE", "vdW-DF2", "LAK", "r²SCAN-L"], "note": "Its formation energy is from fcc Hg (space group Fm-3m, not its usual form) and Cl₂ molecules."}], "caution": "Some of these results are doubtful; see the notes after them.", "measured": [{"quantity": "enthalpy of formation", "value": -0.688, "conditions": "at 298.15 K, taken here to be of the form with space group I4/mmm", "source": "quoted by Kirby et al., Journal of Physical and Chemical Reference Data, 1986", "remark": "Measured enthalpies take mercury as liquid, and the calculation as solid."}, {"quantity": "cohesive energy", "value": 1.63, "conditions": "as an enthalpy, which we made from the first enthalpy of formation above and the elements' measured enthalpies of atomisation at 298 K", "source": "for the elements, Cox et al., CODATA Key Values for Thermodynamics, 1989", "remark": "Vibrations, and the free atoms' spin–orbit coupling, usually put such a value below the cohesive energy that is calculated without them, most of all with light or with heavy elements."}], "calculated": {"learned potentials": [{"method": "MACE-MPA-0 (a learned potential that was trained on PBE), at its own relaxed structure and not DFT's", "program": "UPET 0.3.1; MACE 0.3.16; ASE 3.30", "values": {"formation energy": -0.544}, "minus_measured": {"formation energy": 0.144}, "vCPU_hours": 0.39, "longest_run": "The learned potentials MACE-MPA-0, PET-MAD, PET-OMat and PET-OMATPES, relaxation in each (16 atoms): 48 s on 4 vCPUs (AMD EPYC)", "time_is_shared_with": ["PET-MAD", "PET-OMATPES", "PET-OMat"]}, {"method": "PET-MAD (a learned potential that was trained on r²SCAN), at its own relaxed structure and not DFT's", "program": "UPET 0.3.1; MACE 0.3.16; ASE 3.30", "values": {"formation energy": -0.712}, "minus_measured": {"formation energy": -0.024}, "vCPU_hours": 0.39, "longest_run": "The learned potentials MACE-MPA-0, PET-MAD, PET-OMat and PET-OMATPES, relaxation in each (16 atoms): 48 s on 4 vCPUs (AMD EPYC)", "time_is_shared_with": ["PET-OMATPES", "PET-OMat", "MACE-MPA-0"]}, {"method": "PET-OMat (a learned potential that was trained on PBE), at its own relaxed structure and not DFT's", "program": "UPET 0.3.1; MACE 0.3.16; ASE 3.30", "values": {"formation energy": -0.536}, "minus_measured": {"formation energy": 0.152}, "vCPU_hours": 0.39, "longest_run": "The learned potentials MACE-MPA-0, PET-MAD, PET-OMat and PET-OMATPES, relaxation in each (16 atoms): 48 s on 4 vCPUs (AMD EPYC)", "time_is_shared_with": ["PET-MAD", "PET-OMATPES", "MACE-MPA-0"]}, {"method": "PET-OMATPES (a learned potential that was trained on r²SCAN), at its own relaxed structure and not DFT's", "program": "UPET 0.3.1; MACE 0.3.16; ASE 3.30", "values": {"formation energy": -0.679}, "minus_measured": {"formation energy": 0.009}, "vCPU_hours": 0.39, "longest_run": "The learned potentials MACE-MPA-0, PET-MAD, PET-OMat and PET-OMATPES, relaxation in each (16 atoms): 48 s on 4 vCPUs (AMD EPYC)", "time_is_shared_with": ["PET-MAD", "PET-OMat", "MACE-MPA-0"]}], "the local density approximation": [{"method": "LDA", "program": "our DFT code", "notes": ["Its PAW files were made for PBE, and in tests two programs' LDA formation energies typically differed by 0.01 eV per atom, and by 0.02 in oxides."], "values": {"formation energy": -0.659}, "minus_measured": {"formation energy": 0.029}, "volume_above_measured_percent": -8.8, "vCPU_hours": 0.043, "longest_run": "Our DFT code, LDA relaxation (4 atoms, 400 k-points, 2 steps): 11 s on 4 vCPUs (Intel Xeon)"}], "GGAs": [{"method": "BLYP", "program": "our DFT code", "caution": "Some of these results are doubtful; see the notes after them.", "values": {"formation energy": -0.464}, "minus_measured": {"formation energy": 0.224}, "volume_above_measured_percent": 31.4, "vCPU_hours": 0.076, "longest_run": "Our DFT code, BLYP relaxation (4 atoms, 75 k-points, 11 steps): 25 s on 4 vCPUs (Intel Xeon)"}, {"method": "PBE", "program": "VASP 6.6.1", "values": {"formation energy": -0.588}, "minus_measured": {"formation energy": 0.1}, "volume_above_measured_percent": 15.4, "notes_on_the_results": {"notes": ["Its formation energy is from simple cubic Hg (space group Pm-3m, not its usual form) and Cl₂ molecules."]}}, {"method": "PBE", "program": "our DFT code", "values": {"formation energy": -0.59}, "minus_measured": {"formation energy": 0.098}, "volume_above_measured_percent": 15.0, "vCPU_hours": 0.066, "longest_run": "Our DFT code, PBE relaxation (4 atoms, 75 k-points, 11 steps): 24 s on 4 vCPUs (Intel Xeon)"}, {"method": "PBEsol", "program": "our DFT code", "values": {"formation energy": -0.581}, "minus_measured": {"formation energy": 0.107}, "volume_above_measured_percent": -1.2, "vCPU_hours": 0.044, "longest_run": "Our DFT code, PBEsol relaxation (4 atoms, 75 k-points, 10 steps): 16 s on 4 vCPUs (Intel Xeon)"}, {"method": "PBEsol", "program": "VASP 6.6.1", "values": {"formation energy": -0.575}, "minus_measured": {"formation energy": 0.113}, "volume_above_measured_percent": -1.0}, {"method": "revPBE", "program": "our DFT code", "caution": "Some of these results are doubtful; see the notes after them.", "values": {"formation energy": -0.497}, "minus_measured": {"formation energy": 0.191}, "volume_above_measured_percent": 58.3, "vCPU_hours": 0.096, "longest_run": "Our DFT code, revPBE relaxation (4 atoms, 75 k-points, 16 steps): 39 s on 4 vCPUs (Intel Xeon)", "notes_on_the_results": {"notes": ["Its relaxation moved far from the starting structure, so its bonding may differ from the real crystal's."]}}, {"method": "RPBE", "program": "our DFT code", "caution": "Some of these results are doubtful; see the notes after them.", "values": {"formation energy": -0.497}, "minus_measured": {"formation energy": 0.191}, "volume_above_measured_percent": 64.5, "vCPU_hours": 0.083, "longest_run": "Our DFT code, RPBE relaxation (4 atoms, 75 k-points, 16 steps): 38 s on 4 vCPUs (Intel Xeon)", "notes_on_the_results": {"notes": ["Its relaxation moved far from the starting structure, so its bonding may differ from the real crystal's."]}}], "GGAs with dispersion forces": [{"method": "BEEF-vdW", "program": "VASP 6.6.1", "values": {"formation energy": -0.577}, "minus_measured": {"formation energy": 0.111}, "volume_above_measured_percent": 21.8, "notes_on_the_results": {"notes": ["Its formation energy is from fcc Hg (space group Fm-3m, not its usual form; BEEF-vdW hardly binds mercury, so this is a much expanded insulator, and not the metal) and Cl₂ molecules."]}}, {"method": "optB86b-vdW", "program": "VASP 6.6.1", "values": {"formation energy": -0.659}, "minus_measured": {"formation energy": 0.029}, "volume_above_measured_percent": 0.7}, {"method": "optB88-vdW", "program": "VASP 6.6.1", "values": {"formation energy": -0.672}, "minus_measured": {"formation energy": 0.016}, "volume_above_measured_percent": 2.5}, {"method": "PBE+D3", "program": "our DFT code", "values": {"formation energy": -0.635}, "minus_measured": {"formation energy": 0.053}, "volume_above_measured_percent": 1.6, "vCPU_hours": 0.047, "longest_run": "Our DFT code, PBE+D3 relaxation (4 atoms, 75 k-points, 10 steps): 16 s on 4 vCPUs (Intel Xeon)"}, {"method": "rev-vdW-DF2", "program": "VASP 6.6.1", "values": {"formation energy": -0.641}, "minus_measured": {"formation energy": 0.047}, "volume_above_measured_percent": 1.9}, {"method": "revPBE+D3", "program": "our DFT code", "values": {"formation energy": -0.632}, "minus_measured": {"formation energy": 0.056}, "volume_above_measured_percent": 0.9, "vCPU_hours": 0.059, "longest_run": "Our DFT code, revPBE+D3 relaxation (4 atoms, 75 k-points, 10 steps): 20 s on 4 vCPUs (Intel Xeon)"}, {"method": "rVV10", "program": "VASP 6.6.1", "values": {"formation energy": -0.653}, "minus_measured": {"formation energy": 0.035}, "volume_above_measured_percent": 1.7}, {"method": "vdW-DF-cx", "program": "VASP 6.6.1", "values": {"formation energy": -0.622}, "minus_measured": {"formation energy": 0.066}, "volume_above_measured_percent": -1.0}, {"method": "vdW-DF2", "program": "VASP 6.6.1", "values": {"formation energy": -0.587}, "minus_measured": {"formation energy": 0.101}, "volume_above_measured_percent": 14.1}, {"method": "vdW-DF3-opt2", "program": "VASP 6.6.1", "values": {"formation energy": -0.658}, "minus_measured": {"formation energy": 0.03}, "volume_above_measured_percent": 0.2}, {"method": "BEEF-vdW, with its ensemble's spread", "program": "VASP 6.6.1", "relaxed_again_from": "r²SCAN+rVV10", "uncertainty_of_the_calculation": {"formation energy": 0.1}, "values": {"formation energy": -0.577}, "minus_measured": {"formation energy": 0.111}}], "meta-GGAs": [{"method": "LAK", "program": "VASP 6.6.1", "values": {"formation energy": -0.696}, "minus_measured": {"formation energy": -0.008}, "volume_above_measured_percent": 7.5}, {"method": "MS2", "program": "VASP 6.6.1", "values": {"formation energy": -0.566}, "minus_measured": {"formation energy": 0.122}, "volume_above_measured_percent": 3.7}, {"method": "revTPSS", "program": "VASP 6.6.1", "notes": ["In our tests this functional took one or more elements, which it isn't run on, to energies that seem too low by over 0.1 eV per atom. A compound could do the same."], "values": {"formation energy": -0.527}, "minus_measured": {"formation energy": 0.161}, "volume_above_measured_percent": 5.5}, {"method": "r²SCAN", "program": "our DFT code", "values": {"formation energy": -0.711, "cohesive energy": 1.59}, "minus_measured": {"formation energy": -0.023, "cohesive energy": -0.04}, "volume_above_measured_percent": 3.3, "vCPU_hours": 0.092, "longest_run": "Our DFT code, r²SCAN relaxation (4 atoms, 400 k-points, 2 steps): 36 s on 4 vCPUs (Intel Xeon)"}, {"method": "r²SCAN", "program": "VASP 6.6.1", "values": {"formation energy": -0.706, "cohesive energy": 1.57}, "minus_measured": {"formation energy": -0.018, "cohesive energy": -0.06}, "volume_above_measured_percent": 3.4}, {"method": "r²SCAN", "program": "ABINIT 10.8.3", "values": {"formation energy": -0.695}, "minus_measured": {"formation energy": -0.007}, "volume_above_measured_percent": 3.2}, {"method": "r²SCAN+D3", "program": "our DFT code", "values": {"formation energy": -0.739}, "minus_measured": {"formation energy": -0.051}, "volume_above_measured_percent": -0.5, "vCPU_hours": 0.074, "longest_run": "Our DFT code, r²SCAN+D3 relaxation (4 atoms, 75 k-points, 9 steps): 27 s on 4 vCPUs (Intel Xeon)"}, {"method": "r²SCAN+D4", "program": "our DFT code", "values": {"formation energy": -0.739}, "minus_measured": {"formation energy": -0.051}, "volume_above_measured_percent": 0.4, "vCPU_hours": 0.087, "longest_run": "Our DFT code, r²SCAN+D4 relaxation (4 atoms, 75 k-points, 10 steps): 40 s on 4 vCPUs (Intel Xeon)"}, {"method": "r²SCAN+rVV10", "program": "our DFT code", "values": {"formation energy": -0.738, "cohesive energy": 1.77}, "minus_measured": {"formation energy": -0.05, "cohesive energy": 0.14}, "volume_above_measured_percent": -2.0, "vCPU_hours": 0.078, "longest_run": "Our DFT code, r²SCAN+rVV10 relaxation (4 atoms, 75 k-points, 10 steps): 29 s on 4 vCPUs (Intel Xeon)"}, {"method": "r²SCAN-L", "program": "VASP 6.6.1", "notes": ["In our tests this functional took one or more elements, which it isn't run on, to energies that seem too low by over 0.1 eV per atom. A compound could do the same."], "values": {"formation energy": -0.668}, "minus_measured": {"formation energy": 0.02}, "volume_above_measured_percent": 4.4}, {"method": "SCAN", "program": "VASP 6.6.1", "values": {"formation energy": -0.686}, "minus_measured": {"formation energy": 0.002}, "volume_above_measured_percent": 2.8}, {"method": "r²SCAN+rVV10, corrected for spin–orbit coupling", "program": "our DFT code", "structure_from": "r²SCAN+rVV10", "spin_orbit_shift_from": {"formation energy": "r²SCAN+rVV10+SOC in our DFT code", "cohesive energy": "r²SCAN+rVV10+SOC in our DFT code"}, "values": {"formation energy": -0.729}, "minus_measured": {"formation energy": -0.041}, "vCPU_hours": 0.019, "longest_run": "Our DFT code, r²SCAN+rVV10+SOC single point with band energies (4 atoms, 75 k-points, bands at 11 k-points): 17 s on 4 vCPUs (Intel Xeon)"}, {"method": "r²SCAN, corrected for spin–orbit coupling", "program": "our DFT code", "structure_from": "r²SCAN", "spin_orbit_shift_from": {"formation energy": "r²SCAN+SOC in our DFT code", "cohesive energy": "r²SCAN+SOC in our DFT code"}, "values": {"formation energy": -0.705}, "minus_measured": {"formation energy": -0.017}, "vCPU_hours": 0.03, "longest_run": "Our DFT code, r²SCAN+SOC single point with band energies (4 atoms, 75 k-points, bands at 11 k-points): 27 s on 4 vCPUs (Intel Xeon)"}], "hybrid functionals": [{"method": "B3LYP", "program": "our DFT code", "caution": "Some of these results are doubtful; see the notes after them.", "values": {"formation energy": -0.589}, "minus_measured": {"formation energy": 0.099}, "volume_above_measured_percent": 22.6, "vCPU_hours": 1.3, "longest_run": "Our DFT code, B3LYP relaxation (4 atoms, 32 k-points, 7 steps): 4.2 min on 16 vCPUs (Intel Xeon)"}, {"method": "HSE06", "program": "our DFT code", "values": {"formation energy": -0.67}, "minus_measured": {"formation energy": 0.018}, "volume_above_measured_percent": 12.4, "vCPU_hours": 0.39, "longest_run": "Our DFT code, r²SCAN relaxation (4 atoms, 400 k-points, 2 steps): 36 s on 4 vCPUs (Intel Xeon)"}, {"method": "HSE06", "program": "VASP 6.6.1", "values": {"formation energy": -0.668}, "minus_measured": {"formation energy": 0.02}, "volume_above_measured_percent": 14.2}, {"method": "HSE06+D3", "program": "our DFT code", "values": {"formation energy": -0.689}, "minus_measured": {"formation energy": -0.001}, "volume_above_measured_percent": -1.1, "vCPU_hours": 0.44, "longest_run": "Our DFT code, HSE06+D3 relaxation (4 atoms, 75 k-points, 7 steps): 57 s on 16 vCPUs (AMD EPYC)"}, {"method": "HSEsol", "program": "our DFT code", "values": {"formation energy": -0.651}, "minus_measured": {"formation energy": 0.037}, "volume_above_measured_percent": 0.3, "vCPU_hours": 0.39, "longest_run": "Our DFT code, r²SCAN relaxation (4 atoms, 400 k-points, 2 steps): 36 s on 4 vCPUs (Intel Xeon)"}, {"method": "PBE0", "program": "our DFT code", "values": {"formation energy": -0.674}, "minus_measured": {"formation energy": 0.014}, "volume_above_measured_percent": 11.4, "vCPU_hours": 0.46, "longest_run": "Our DFT code, PBE0 single point with band energies (4 atoms, 75 k-points, bands at 4 k-points): 47 s on 16 vCPUs (Intel Xeon)"}, {"method": "r²SCAN0", "program": "our DFT code", "values": {"formation energy": -0.762}, "minus_measured": {"formation energy": -0.074}, "volume_above_measured_percent": 3.9, "vCPU_hours": 0.36, "longest_run": "Our DFT code, r²SCAN relaxation (4 atoms, 400 k-points, 2 steps): 36 s on 4 vCPUs (Intel Xeon)"}, {"method": "r²SCANh", "program": "our DFT code", "values": {"formation energy": -0.728}, "minus_measured": {"formation energy": -0.04}, "volume_above_measured_percent": 3.7, "vCPU_hours": 0.68, "longest_run": "Our DFT code, r²SCANh relaxation (4 atoms, 32 k-points, 6 steps): 2.0 min on 16 vCPUs (Intel Xeon)"}, {"method": "HSE06, corrected for spin–orbit coupling", "program": "our DFT code", "structure_from": "HSE06", "spin_orbit_shift_from": {"formation energy": "r²SCAN+SOC in our DFT code"}, "values": {"formation energy": -0.666}, "minus_measured": {"formation energy": 0.022}, "vCPU_hours": 0.35, "longest_run": "Our DFT code, HSE06+SOC single point with band energies (4 atoms, 32 k-points, bands at 3 k-points): 73 s on 16 vCPUs (Intel Xeon)"}], "the RPA": [{"method": "RPA", "program": "VASP 6.6.1", "structure_from": "r²SCAN+rVV10", "uncertainty_of_the_calculation": {"formation energy": 0.03, "cohesive energy": 0.07}, "notes": ["The RPA's orbitals, r²SCAN's and not PBEsol's, were chosen here partly because they matched measured energies and volumes slightly better, in tests that may have included this crystal."], "values": {"formation energy": -0.67, "cohesive energy": 1.45}, "minus_measured": {"formation energy": 0.02, "cohesive energy": -0.18}}], "quantum Monte Carlo and coupled clusters": [{"method": "AFQMC", "program": "Our DFT code; VASP 6.6.1", "structure_from": "r²SCAN+rVV10", "uncertainty_of_the_calculation": {"cohesive energy": 0.14}, "notes": ["Our DFT code calculated the energy by auxiliary-field quantum Monte Carlo (AFQMC) for the structure that r²SCAN+rVV10 relaxed, in a supercell of 8 atoms at one k-point, with a basis made from PBEsol's orbitals. VASP carried it to the infinite crystal by the random-phase approximation (RPA) on Hartree–Fock orbitals."], "values": {"cohesive energy": 1.65}, "minus_measured": {"cohesive energy": 0.02}}]}, "without_a_value": [{"methods": ["AM05 in VASP"], "why": "It ran, and gave no value of this that we count. Its report says: Elemental Cl couldn't be calculated in AM05, so there is no formation energy."}, {"methods": ["OFR2 in VASP"], "why": "Our set-up doesn't run it."}, {"methods": ["diffusion Monte Carlo on cohesion"], "why": "Our set-up doesn't run it: This tool has no energy for a free atom of Hg."}], "notes_on_the_results": {"notes_on_several_methods": [{"methods": ["BLYP", "revPBE", "RPBE", "B3LYP"], "note": "Its layers, chains or molecules are all but unbound in this functional, so its volume probably depends on where the relaxation stopped."}]}}